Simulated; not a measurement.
{"formula": "Tb", "space_group": "P6_3/mmc", "property": "thermal expansion", "units": {"linear thermal expansion": "10⁻⁶/K"}, "notes": ["The starting structure is a measured one from the Crystallography Open Database, with 2 atoms in the primitive cell.", "Our PAW files hold the 4f electrons of Tb in the core, as those of a trivalent ion, so its 4f moments and levels are left out unless a method treats that shell by name.", "Each ground state has the lowest of a few collinear magnetic orders, which needn't be the real crystal's.", "A method without structure_from relaxed the crystal itself. Its time sums all of its runs on this crystal, with any search of magnetic orders. A method with structure_from starts from that ground state, whose runs its time leaves out, and so does one with relaxed_again_from, which then relaxes the crystal by its own method. Runs on elements and free atoms, which many crystals share, are mostly left out too. Machines differ, so like runs' times can differ severalfold. K-points are counted before symmetry."], "measured": [{"quantity": "linear thermal expansion", "value": 10.3, "conditions": "at room temperature, on a polycrystal", "source": "quoted by Wikipedia"}], "calculated": {"learned potentials": [{"method": "PET-OMat, quasi-harmonic to first order, on a structure that the potential relaxed and DFT didn't, at 300 K", "program": "the learned potential PET-OMat", "relaxed_again_from": "r²SCAN", "calculation": "quasi-harmonic phonons in a learned potential", "qualified_as": {"linear thermal expansion": "a mean over directions"}, "notes": ["The axes are those of its cell in P6_3/mmc, with a = 3.62 and c = 5.71 Å. The values along them are very unsure: the length of our pulls alone can part two equivalent directions by 10 × 10⁻⁶/K, as it did when hcp Zr was treated as orthorhombic. It leaves out electrons, spins, defects, melting and other changes of phase, and any anharmonicity beyond the modes' shift with strain.", "This first-order formula was chosen here over the full quasi-harmonic one because it matched measured expansions better, and this crystal may have been among those compared."], "values": {"linear thermal expansion": 5.3}, "minus_measured": {"linear thermal expansion": -5.0}, "vCPU_hours": 0.041, "longest_run": "The learned potential PET-OMat, relaxation, and quasi-harmonic phonons in supercells (2-atom unit cell): 23 s on 4 vCPUs (Intel Xeon)"}], "GGAs": [{"method": "PBEsol, quasi-harmonic to first order, at 300 K, on the crystal relaxed again in that", "program": "The DFT code; the learned potential PET-OMat", "relaxed_again_from": "r²SCAN", "calculation": "quasi-harmonic phonons", "qualified_as": {"linear thermal expansion": "a mean over directions"}, "notes": ["Learned potentials only chose its wavevectors and screened its stability.", "This first-order formula was chosen here over the full quasi-harmonic one because it matched measured expansions better, and this crystal may have been among those compared."], "values": {"linear thermal expansion": 6.74}, "minus_measured": {"linear thermal expansion": -3.56}, "vCPU_hours": 2.2, "longest_run": "PBEsol single point (12 atoms, 100 k-points): 50 s on 4 vCPUs (Intel Xeon)"}]}, "without_a_value": [{"methods": ["quasi-harmonic phonons (functional: r2SCAN), on r²SCAN"], "why": "It ran, and gave no value of this that we count. Its report says: The expansion isn't settled, since in at least one of its runs a moment ended 0.3 μB from its value in the relaxed crystal, because either the moments are delicate or that run settled in another magnetic state."}, {"methods": ["quasi-harmonic phonons in a learned potential (potential: PET-MAD), on r²SCAN"]}, {"methods": ["quasi-harmonic phonons in a learned potential (potential: PET-OMAD), on r²SCAN"]}]}